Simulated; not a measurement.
{"formula": "YFe2", "space_group": "Fd-3m", "property": "magnetic order and moments", "units": {"net spin moment": "μB per formula unit"}, "notes": ["A real order can be non-collinear, or repeat over a longer distance than any of the few arrangements that are calculated.", "A measured moment includes the orbital part, which a calculation without spin–orbit coupling leaves out.", "A ground state's magnetic order is among collinear orders.", "A ground state's net spin moment is of the spins alone.", "A hybrid's magnetic order is among a few collinear orders from r²SCAN's search.", "The starting structure is a calculated one from the Materials Project, with 6 atoms in the primitive cell.", "Each ground state has the lowest of a few collinear magnetic orders, which needn't be the real crystal's.", "A method without structure_from relaxed the crystal itself. Its time sums all of its runs on this crystal, with any search of magnetic orders. A method with structure_from starts from that ground state, whose runs its time leaves out, and so does one with relaxed_again_from, which then relaxes the crystal by its own method. Runs on elements and free atoms, which many crystals share, are mostly left out too. Machines differ, so like runs' times can differ severalfold. K-points are counted before symmetry."], "measured": [{"quantity": "magnetic order", "value": "ferromagnetic", "source": "quoted by Wasilewski et al., arXiv:1908.02649, 2019"}, {"quantity": "net moment", "value": 2.9, "conditions": "at 4.2 K", "source": "quoted by Zhang and Zhang, arXiv:1503.06017, 2015"}], "calculated": {"the local density approximation": [{"method": "LDA", "program": "our DFT code", "values": {"magnetic order": "ferromagnetic", "net spin moment": 2.58}, "minus_measured": {"net spin moment": -0.32}, "vCPU_hours": 1.2, "longest_run": "Our DFT code, LDA relaxation (12 atoms, 256 k-points, spin-polarised, 6 steps): 3.4 min on 16 vCPUs (Intel Xeon)"}], "GGAs": [{"method": "BLYP", "program": "our DFT code", "values": {"magnetic order": "ferromagnetic", "net spin moment": 3.33}, "minus_measured": {"net spin moment": 0.43}, "vCPU_hours": 0.6, "longest_run": "Our DFT code, BLYP relaxation (12 atoms, 196 k-points, spin-polarised, 8 steps): 43 s on 16 vCPUs (AMD EPYC)"}, {"method": "PBE", "program": "VASP 6.6.1", "values": {"magnetic order": "ferromagnetic", "net spin moment": 3.14}, "minus_measured": {"net spin moment": 0.24}}, {"method": "PBE", "program": "our DFT code", "values": {"magnetic order": "ferromagnetic", "net spin moment": 3.17}, "minus_measured": {"net spin moment": 0.27}, "vCPU_hours": 0.45, "longest_run": "Our DFT code, PBE relaxation (12 atoms, 242 k-points, spin-polarised, 7 steps): 35 s on 16 vCPUs (AMD EPYC)"}, {"method": "PBEsol", "program": "our DFT code", "values": {"magnetic order": "ferromagnetic", "net spin moment": 2.84}, "minus_measured": {"net spin moment": -0.06}, "vCPU_hours": 0.33, "longest_run": "Our DFT code, PBEsol single point (12 atoms, 256 k-points, spin-polarised, light settings): 30 s on 4 vCPUs (AMD EPYC)"}, {"method": "PBEsol", "program": "VASP 6.6.1", "values": {"magnetic order": "ferromagnetic", "net spin moment": 2.8}, "minus_measured": {"net spin moment": -0.1}}, {"method": "revPBE", "program": "our DFT code", "values": {"magnetic order": "ferromagnetic", "net spin moment": 3.46}, "minus_measured": {"net spin moment": 0.56}, "vCPU_hours": 0.54, "longest_run": "Our DFT code, revPBE single point (12 atoms, 500 k-points, spin-polarised): 47 s on 4 vCPUs (AMD EPYC)"}, {"method": "RPBE", "program": "our DFT code", "values": {"magnetic order": "ferromagnetic", "net spin moment": 3.53}, "minus_measured": {"net spin moment": 0.63}, "vCPU_hours": 0.53, "longest_run": "Our DFT code, RPBE single point (12 atoms, 500 k-points, spin-polarised): 33 s on 4 vCPUs (AMD EPYC)"}], "GGAs with dispersion forces": [{"method": "BEEF-vdW", "program": "VASP 6.6.1", "values": {"magnetic order": "ferromagnetic", "net spin moment": 3.55}, "minus_measured": {"net spin moment": 0.65}}, {"method": "optB86b-vdW", "program": "VASP 6.6.1", "values": {"magnetic order": "ferromagnetic", "net spin moment": 2.93}, "minus_measured": {"net spin moment": 0.03}}, {"method": "PBE+D3", "program": "our DFT code", "values": {"magnetic order": "ferromagnetic", "net spin moment": 2.93}, "minus_measured": {"net spin moment": 0.03}, "vCPU_hours": 0.33, "longest_run": "Our DFT code, PBE+D3 single point (12 atoms, 500 k-points, spin-polarised): 33 s on 4 vCPUs (AMD EPYC)"}, {"method": "rev-vdW-DF2", "program": "VASP 6.6.1", "values": {"magnetic order": "ferromagnetic", "net spin moment": 2.93}, "minus_measured": {"net spin moment": 0.03}}, {"method": "revPBE+D3", "program": "our DFT code", "values": {"magnetic order": "ferromagnetic", "net spin moment": 2.96}, "minus_measured": {"net spin moment": 0.06}, "vCPU_hours": 0.35, "longest_run": "Our DFT code, revPBE+D3 single point (12 atoms, 500 k-points, spin-polarised): 30 s on 4 vCPUs (AMD EPYC)"}, {"method": "rVV10", "program": "VASP 6.6.1", "values": {"magnetic order": "ferromagnetic", "net spin moment": 2.89}, "minus_measured": {"net spin moment": -0.01}}, {"method": "vdW-DF-cx", "program": "VASP 6.6.1", "values": {"magnetic order": "ferromagnetic", "net spin moment": 2.89}, "minus_measured": {"net spin moment": -0.01}}, {"method": "vdW-DF2", "program": "VASP 6.6.1", "values": {"magnetic order": "ferromagnetic", "net spin moment": 3.26}, "minus_measured": {"net spin moment": 0.36}}, {"method": "vdW-DF3-opt2", "program": "VASP 6.6.1", "values": {"magnetic order": "ferromagnetic", "net spin moment": 2.89}, "minus_measured": {"net spin moment": -0.01}}], "meta-GGAs": [{"method": "LAK", "program": "VASP 6.6.1", "values": {"magnetic order": "ferrimagnetic", "net spin moment": 3.74}, "minus_measured": {"net spin moment": 0.84}}, {"method": "MS2", "program": "VASP 6.6.1", "notes": ["In our tests on magnetic metals, MS2's runs in VASP on one structure settled in states up to 0.17 eV per atom apart."], "values": {"magnetic order": "ferromagnetic", "net spin moment": 3.5}, "minus_measured": {"net spin moment": 0.6}}, {"method": "revTPSS", "program": "VASP 6.6.1", "values": {"magnetic order": "ferromagnetic", "net spin moment": 3.28}, "minus_measured": {"net spin moment": 0.38}}, {"method": "r²SCAN", "program": "our DFT code", "notes": ["In our tests r²SCAN made most magnetic metals' net moments too large, a few by over half. A weak moment can be several times too large, and even a large one may not be real."], "values": {"magnetic order": "ferrimagnetic", "net spin moment": 3.7}, "minus_measured": {"net spin moment": 0.8}, "vCPU_hours": 0.41, "longest_run": "Our DFT code, r²SCAN single point (12 atoms, 500 k-points, spin-polarised): 64 s on 4 vCPUs (Intel Xeon 6975P-C)"}, {"method": "r²SCAN", "program": "VASP 6.6.1", "notes": ["In our tests r²SCAN made most magnetic metals' net moments too large, a few by over half. A weak moment can be several times too large, and even a large one may not be real."], "values": {"magnetic order": "ferrimagnetic", "net spin moment": 3.65}, "minus_measured": {"net spin moment": 0.75}}, {"method": "r²SCAN", "program": "ABINIT 10.8.3", "notes": ["In our tests r²SCAN made most magnetic metals' net moments too large, a few by over half. A weak moment can be several times too large, and even a large one may not be real."], "values": {"magnetic order": "ferrimagnetic", "net spin moment": 3.66}, "minus_measured": {"net spin moment": 0.76}}, {"method": "r²SCAN+D3", "program": "our DFT code", "notes": ["In our tests, without D3, r²SCAN made most magnetic metals' net moments too large, a few by over half. A weak moment can be several times too large, and even a large one may not be real."], "values": {"magnetic order": "ferrimagnetic", "net spin moment": 3.68}, "minus_measured": {"net spin moment": 0.78}, "vCPU_hours": 0.41, "longest_run": "Our DFT code, r²SCAN+D3 single point (12 atoms, 216 k-points, spin-polarised, light settings): 28 s on 4 vCPUs (AMD EPYC)"}, {"method": "r²SCAN+D4", "program": "our DFT code", "notes": ["In our tests, without D4, r²SCAN made most magnetic metals' net moments too large, a few by over half. A weak moment can be several times too large, and even a large one may not be real."], "values": {"magnetic order": "ferrimagnetic", "net spin moment": 3.69}, "minus_measured": {"net spin moment": 0.79}, "vCPU_hours": 0.71, "longest_run": "Our DFT code, r²SCAN+D4 relaxation (12 atoms, 245 k-points, spin-polarised, 6 steps): 43 s on 16 vCPUs (Intel Xeon)"}, {"method": "r²SCAN+rVV10", "program": "our DFT code", "notes": ["In our tests, without rVV10, r²SCAN made most magnetic metals' net moments too large, a few by over half. A weak moment can be several times too large, and even a large one may not be real."], "values": {"magnetic order": "ferrimagnetic", "net spin moment": 3.69}, "minus_measured": {"net spin moment": 0.79}, "vCPU_hours": 0.48, "longest_run": "Our DFT code, r²SCAN+rVV10 relaxation (12 atoms, 245 k-points, spin-polarised, 5 steps): 33 s on 16 vCPUs (AMD EPYC)"}], "hybrid functionals": [{"method": "B3LYP", "program": "our DFT code", "qualified_as": {"magnetic order": "its energy against the other sort of order wasn't established"}, "values": {"magnetic order": "ferrimagnetic", "net spin moment": 0.15}, "minus_measured": {"net spin moment": -2.75}, "vCPU_hours": 13, "longest_run": "Our DFT code, B3LYP relaxation (12 atoms, 64 k-points, spin-polarised, 7 steps): 25 min on 16 vCPUs (AMD EPYC)", "notes_on_the_results": {"notes": ["Its relaxed structure has space group R3m."]}}, {"method": "HSE06", "program": "our DFT code", "qualified_as": {"magnetic order": "its energy against the other sort of order wasn't established"}, "values": {"magnetic order": "ferrimagnetic", "net spin moment": 4.03}, "minus_measured": {"net spin moment": 1.13}, "vCPU_hours": 7.5, "longest_run": "Our DFT code, HSE06 relaxation (12 atoms, 64 k-points, spin-polarised, 6 steps): 17 min on 16 vCPUs (Intel Xeon)"}, {"method": "HSE06+D3", "program": "our DFT code", "notes": ["In a magnetic alloy or element, HSE06+D3 has several states of the d orbitals, and one of lower symmetry may lie below this one. In our tests in HSE06 one did in four of eight such metals, by 0.04 to 0.21 eV per atom. Opposed spins can themselves lower the symmetry and reach such a state, so the difference between the two orders may be off by as much."], "values": {"magnetic order": "ferrimagnetic", "net spin moment": 3.87}, "minus_measured": {"net spin moment": 0.97}, "vCPU_hours": 8.8, "longest_run": "Our DFT code, HSE06+D3 relaxation (12 atoms, 64 k-points, spin-polarised, 6 steps): 17 min on 16 vCPUs (Intel Xeon)"}, {"method": "HSEsol", "program": "our DFT code", "qualified_as": {"magnetic order": "its energy against the other sort of order wasn't established"}, "values": {"magnetic order": "ferrimagnetic", "net spin moment": 3.91}, "minus_measured": {"net spin moment": 1.01}, "vCPU_hours": 6.0, "longest_run": "Our DFT code, HSEsol relaxation (12 atoms, 64 k-points, spin-polarised, 6 steps): 11 min on 16 vCPUs (AMD EPYC)"}, {"method": "PBE0", "program": "our DFT code", "notes": ["In a magnetic alloy or element, PBE0 has several states of the d orbitals, and one of lower symmetry may lie below this one. In our tests in HSE06 one did in four of eight such metals, by 0.04 to 0.21 eV per atom. Opposed spins can themselves lower the symmetry and reach such a state, so the difference between the two orders may be off by as much."], "values": {"magnetic order": "ferrimagnetic", "net spin moment": 3.84}, "minus_measured": {"net spin moment": 0.94}, "vCPU_hours": 19, "longest_run": "Our DFT code, PBE0 relaxation (12 atoms, 64 k-points, spin-polarised, 7 steps): 31 min on 16 vCPUs (AMD EPYC)"}, {"method": "r²SCAN0", "program": "our DFT code", "qualified_as": {"magnetic order": "undecided"}, "notes": ["In a magnetic alloy or element, r²SCAN0 has several states of the d orbitals, and one of lower symmetry may lie below this one. In our tests in HSE06 one did in four of eight such metals, by 0.04 to 0.21 eV per atom. Opposed spins can themselves lower the symmetry and reach such a state, so the difference between the two orders may be off by as much."], "values": {"magnetic order": "ferrimagnetic", "net spin moment": 3.88}, "minus_measured": {"net spin moment": 0.98}, "vCPU_hours": 24, "longest_run": "Our DFT code, r²SCAN0 relaxation (12 atoms, 64 k-points, spin-polarised, 9 steps): 41 min on 16 vCPUs (AMD EPYC)"}, {"method": "r²SCANh", "program": "our DFT code", "notes": ["In a magnetic alloy or element, r²SCANh has several states of the d orbitals, and one of lower symmetry may lie below this one. In our tests in HSE06 one did in four of eight such metals, by 0.04 to 0.21 eV per atom. Opposed spins can themselves lower the symmetry and reach such a state, so the difference between the two orders may be off by as much."], "values": {"magnetic order": "ferrimagnetic", "net spin moment": 3.82}, "minus_measured": {"net spin moment": 0.92}, "vCPU_hours": 12, "longest_run": "Our DFT code, r²SCANh relaxation (12 atoms, 64 k-points, spin-polarised, 6 steps): 22 min on 16 vCPUs (Intel Xeon)"}]}, "without_a_value": [{"methods": ["SCAN in VASP"], "why": "Our set-up doesn't run it."}, {"methods": ["AM05 in VASP"], "why": "Our set-up doesn't run it."}, {"methods": ["optB88-vdW in VASP"], "why": "Our set-up doesn't run it."}, {"methods": ["PBE+U in our DFT code"], "why": "Our set-up doesn't run it: PBE+U's Hubbard U and elements' energies were fitted to oxides, and don't hold in an alloy."}, {"methods": ["r²SCAN-L in VASP"], "why": "Our set-up doesn't run it."}, {"methods": ["OFR2 in VASP"], "why": "Our set-up doesn't run it."}]}